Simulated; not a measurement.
{"formula": "Bi4O3(BO3)2", "space_group": "P2_1/c", "property": "cell", "units": {"volume": "Å³ per atom", "a": "Å", "b": "Å", "c": "Å", "β": "degrees"}, "notes": ["The measured volume is a single paper's, mostly at room temperature, and other papers' can differ from it by 1 or 2%.", "A calculated cell leaves out zero-point and thermal expansion, unless its method names them.", "The starting structure is a measured one from the Crystallography Open Database, with 60 atoms in the primitive cell.", "The measured cell has been carried to the calculated one's setting, which needn't be its paper's.", "A method without structure_from relaxed the crystal itself. Its time sums all of its runs on this crystal, with any search of magnetic orders. A method with structure_from starts from that ground state, whose runs its time leaves out, and so does one with relaxed_again_from, which then relaxes the crystal by its own method. Runs on elements and free atoms, which many crystals share, are mostly left out too. Machines differ, so like runs' times can differ severalfold. K-points are counted before symmetry."], "measured": [{"quantity": "volume", "value": 13.55, "conditions": "at an unlisted temperature", "source": "Hyman and Perloff, Acta Crystallographica B, 1972; COD 2105402"}, {"quantity": "a", "value": 11.107, "conditions": "at an unlisted temperature", "source": "Hyman and Perloff, Acta Crystallographica B, 1972; COD 2105402"}, {"quantity": "b", "value": 6.627, "conditions": "at an unlisted temperature", "source": "Hyman and Perloff, Acta Crystallographica B, 1972; COD 2105402"}, {"quantity": "c", "value": 11.044, "conditions": "at an unlisted temperature", "source": "Hyman and Perloff, Acta Crystallographica B, 1972; COD 2105402"}, {"quantity": "β", "value": 91.04, "conditions": "at an unlisted temperature", "source": "Hyman and Perloff, Acta Crystallographica B, 1972; COD 2105402"}], "calculated": {"the local density approximation": [{"method": "LDA", "program": "dft", "values": {"volume": 13.0, "a": 11.023, "b": 6.458, "c": 10.962, "β": 90.8}, "minus_measured": {"volume": -0.55, "a": -0.084, "b": -0.169, "c": -0.082, "β": -0.24}, "volume_above_measured_percent": -4.0, "vCPU_hours": 0.86, "longest_run": "LDA single point with band energies (60 atoms, 12 k-points, bands at 58 k-points): 76 s on 16 vCPUs (Intel Xeon)"}], "GGAs": [{"method": "BLYP", "program": "dft", "values": {"volume": 14.84, "a": 11.448, "b": 6.835, "c": 11.38, "β": 89.78}, "minus_measured": {"volume": 1.29, "a": 0.341, "b": 0.208, "c": 0.336, "β": -1.26}, "volume_above_measured_percent": 9.6, "vCPU_hours": 0.68, "longest_run": "BLYP single point (60 atoms, 54 k-points): 38 s on 16 vCPUs (AMD EPYC)"}, {"method": "PBE", "program": "dft", "values": {"volume": 14.14, "a": 11.302, "b": 6.683, "c": 11.231, "β": 90.34}, "minus_measured": {"volume": 0.59, "a": 0.195, "b": 0.056, "c": 0.187, "β": -0.7}, "volume_above_measured_percent": 4.4, "vCPU_hours": 0.59, "longest_run": "PBE single point with band energies (60 atoms, 12 k-points, bands at 51 k-points): 37 s on 16 vCPUs (Intel Xeon)"}, {"method": "PBEsol", "program": "dft", "values": {"volume": 13.45, "a": 11.146, "b": 6.541, "c": 11.073, "β": 90.63}, "minus_measured": {"volume": -0.1, "a": 0.039, "b": -0.086, "c": 0.029, "β": -0.41}, "volume_above_measured_percent": -0.7, "vCPU_hours": 0.7, "longest_run": "PBEsol single point with band energies (60 atoms, 12 k-points, bands at 10 k-points): 40 s on 16 vCPUs (Intel Xeon)"}, {"method": "revPBE", "program": "dft", "values": {"volume": 14.78, "a": 11.432, "b": 6.811, "c": 11.391, "β": 90.16}, "minus_measured": {"volume": 1.23, "a": 0.325, "b": 0.184, "c": 0.347, "β": -0.88}, "volume_above_measured_percent": 9.1, "vCPU_hours": 0.77, "longest_run": "revPBE relaxation (60 atoms, 12 k-points, 12 steps): 66 s on 16 vCPUs (Intel Xeon)"}, {"method": "RPBE", "program": "dft", "caution": "Some of these results are doubtful; see the notes after them.", "values": {"volume": 15.53, "a": 11.561, "b": 6.937, "c": 11.616, "β": 90.28}, "minus_measured": {"volume": 1.98, "a": 0.454, "b": 0.31, "c": 0.572, "β": -0.76}, "volume_above_measured_percent": 14.6, "vCPU_hours": 0.74, "longest_run": "RPBE relaxation (60 atoms, 12 k-points, 15 steps): 45 s on 16 vCPUs (Intel Xeon)", "notes_on_the_results": {"notes": ["Its relaxation moved far from the starting structure, so its bonding may differ from the real crystal's."]}}], "GGAs with dispersion forces": [{"method": "PBE+D3", "program": "dft", "values": {"volume": 13.69, "a": 11.214, "b": 6.572, "c": 11.142, "β": 90.38}, "minus_measured": {"volume": 0.14, "a": 0.107, "b": -0.055, "c": 0.098, "β": -0.66}, "volume_above_measured_percent": 1.0, "vCPU_hours": 0.56, "longest_run": "PBE+D3 single point (60 atoms, 54 k-points): 35 s on 16 vCPUs (AMD EPYC)"}, {"method": "revPBE+D3", "program": "dft", "values": {"volume": 13.68, "a": 11.232, "b": 6.552, "c": 11.157, "β": 90.26}, "minus_measured": {"volume": 0.13, "a": 0.125, "b": -0.075, "c": 0.113, "β": -0.78}, "volume_above_measured_percent": 1.0, "vCPU_hours": 0.74, "longest_run": "revPBE+D3 single point (60 atoms, 54 k-points): 49 s on 16 vCPUs (Intel Xeon)"}], "meta-GGAs": [{"method": "r²SCAN", "program": "dft", "values": {"volume": 13.65, "a": 11.14, "b": 6.635, "c": 11.083, "β": 90.89}, "minus_measured": {"volume": 0.1, "a": 0.033, "b": 0.008, "c": 0.039, "β": -0.15}, "volume_above_measured_percent": 0.8, "vCPU_hours": 0.96, "longest_run": "r²SCAN single point with band energies (60 atoms, 12 k-points, bands at 58 k-points): 76 s on 16 vCPUs (Intel Xeon)"}, {"method": "r²SCAN+D3", "program": "dft", "values": {"volume": 13.45, "a": 11.099, "b": 6.585, "c": 11.044, "β": 90.96}, "minus_measured": {"volume": -0.1, "a": -0.008, "b": -0.042, "c": 0.0, "β": -0.08}, "volume_above_measured_percent": -0.7, "vCPU_hours": 0.73, "longest_run": "r²SCAN+D3 single point (60 atoms, 54 k-points): 64 s on 16 vCPUs (Intel Xeon)"}, {"method": "r²SCAN+D4", "program": "dft", "values": {"volume": 13.47, "a": 11.096, "b": 6.597, "c": 11.045, "β": 91.02}, "minus_measured": {"volume": -0.08, "a": -0.011, "b": -0.03, "c": 0.001, "β": -0.02}, "volume_above_measured_percent": -0.5, "vCPU_hours": 0.73, "longest_run": "r²SCAN+D4 single point with band energies (60 atoms, 12 k-points, bands at 58 k-points): 49 s on 16 vCPUs (AMD EPYC)"}, {"method": "r²SCAN+rVV10", "program": "dft", "values": {"volume": 13.4, "a": 11.08, "b": 6.578, "c": 11.035, "β": 91.08}, "minus_measured": {"volume": -0.15, "a": -0.027, "b": -0.049, "c": -0.009, "β": 0.04}, "volume_above_measured_percent": -1.1, "vCPU_hours": 0.92, "longest_run": "r²SCAN+rVV10 relaxation (60 atoms, 12 k-points, 9 steps): 69 s on 16 vCPUs (Intel Xeon)"}], "hybrid functionals": [{"method": "B3LYP", "program": "dft", "values": {"volume": 14.41, "a": 11.315, "b": 6.785, "c": 11.26, "β": 90.08}, "minus_measured": {"volume": 0.86, "a": 0.208, "b": 0.158, "c": 0.216, "β": -0.96}, "volume_above_measured_percent": 6.4, "vCPU_hours": 1.9, "longest_run": "B3LYP relaxation (60 atoms, 4 k-points, 9 steps): 2.2 min on 16 vCPUs (AMD EPYC)"}, {"method": "HSE06", "program": "dft", "values": {"volume": 13.8, "a": 11.167, "b": 6.672, "c": 11.11, "β": 90.67}, "minus_measured": {"volume": 0.25, "a": 0.06, "b": 0.045, "c": 0.066, "β": -0.37}, "volume_above_measured_percent": 1.8, "vCPU_hours": 3.0, "longest_run": "HSE06 relaxation (60 atoms, 4 k-points, 10 steps): 5.1 min on 16 vCPUs (Intel Xeon)"}, {"method": "HSE06+D3", "program": "dft", "values": {"volume": 13.21, "a": 11.034, "b": 6.542, "c": 10.978, "β": 91.05}, "minus_measured": {"volume": -0.34, "a": -0.073, "b": -0.085, "c": -0.066, "β": 0.01}, "volume_above_measured_percent": -2.5, "vCPU_hours": 2.3, "longest_run": "HSE06+D3 relaxation (60 atoms, 4 k-points, 10 steps): 2.8 min on 16 vCPUs (Intel Xeon)"}, {"method": "HSEsol", "program": "dft", "values": {"volume": 13.26, "a": 11.041, "b": 6.563, "c": 10.982, "β": 91}, "minus_measured": {"volume": -0.29, "a": -0.066, "b": -0.064, "c": -0.062, "β": -0.04}, "volume_above_measured_percent": -2.1, "vCPU_hours": 9.8, "longest_run": "HSEsol relaxation (60 atoms, 4 k-points, 14 steps): 27 min on 16 vCPUs (AMD EPYC)"}, {"method": "PBE0", "program": "dft", "values": {"volume": 13.76, "a": 11.158, "b": 6.667, "c": 11.099, "β": 90.71}, "minus_measured": {"volume": 0.21, "a": 0.051, "b": 0.04, "c": 0.055, "β": -0.33}, "volume_above_measured_percent": 1.6, "vCPU_hours": 2.6, "longest_run": "PBE0 relaxation (60 atoms, 4 k-points, 10 steps): 4.0 min on 16 vCPUs (AMD EPYC)"}, {"method": "r²SCAN0", "program": "dft", "values": {"volume": 13.49, "a": 11.059, "b": 6.653, "c": 11.003, "β": 91.11}, "minus_measured": {"volume": -0.06, "a": -0.048, "b": 0.026, "c": -0.041, "β": 0.07}, "volume_above_measured_percent": -0.4, "vCPU_hours": 2.3, "longest_run": "r²SCAN0 relaxation (60 atoms, 4 k-points, 10 steps): 3.3 min on 16 vCPUs (AMD EPYC)"}, {"method": "r²SCANh", "program": "dft", "values": {"volume": 13.58, "a": 11.104, "b": 6.64, "c": 11.05, "β": 91.01}, "minus_measured": {"volume": 0.03, "a": -0.003, "b": 0.013, "c": 0.006, "β": -0.03}, "volume_above_measured_percent": 0.2, "vCPU_hours": 1.8, "longest_run": "r²SCANh relaxation (60 atoms, 4 k-points, 9 steps): 2.0 min on 16 vCPUs (AMD EPYC)"}]}}